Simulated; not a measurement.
{"formula": "CuFeS2", "space_group": "I-42d", "property": "stiffness", "units": {"bulk modulus": "GPa", "hardness": "GPa"}, "notes": ["Crystals usually soften as they warm, so a modulus that is measured at room temperature tends to lie below the true one at 0 K.", "A hardness depends on the load, and on the sample's defects and grain size.", "The starting structure is a measured one from the Crystallography Open Database, with 8 atoms in the primitive cell.", "Each ground state has the lowest of a few collinear magnetic orders, which needn't be the real crystal's.", "A method without structure_from relaxed the crystal itself. Its time sums all of its runs on this crystal, with any search of magnetic orders. A method with structure_from starts from that ground state, whose runs its time leaves out, and so does one with relaxed_again_from, which then relaxes the crystal by its own method. Runs on elements and free atoms, which many crystals share, are mostly left out too. Machines differ, so like runs' times can differ severalfold. K-points are counted before symmetry."], "measured": [{"quantity": "bulk modulus", "value": 77, "conditions": "with a fitted pressure derivative of 2.0, at room temperature, by neutron diffraction under pressure, on a powdered natural specimen", "source": "Knight et al., The Canadian Mineralogist, 2011"}, {"quantity": "hardness", "value": 1.84, "conditions": "a mean Vickers hardness, under 0.98 N, by microindentation, on a polished section of the mineral", "source": "Young, thesis, 1961"}], "calculated": {"hybrid functionals": [{"method": "B3LYP", "program": "dft", "structure_from": "B3LYP", "calculation": "small strains in a hybrid", "magnetic_order_of_its_ground_state": "antiferromagnetic", "caution": "Some of these results are doubtful; see the notes after them.", "values": {"bulk modulus": 68.7}, "minus_measured": {"bulk modulus": -8.3}, "vCPU_hours": 23, "longest_run": "B3LYP relaxation in a fixed cell for the elastic constants (8 atoms, 75 k-points, spin-polarised, 6 steps): 28 min on 16 vCPUs (Intel Xeon)", "notes_on_the_results": {"notes": ["The DFT code strained the relaxed crystal in B3LYP. Its stresses aren't corrected for its coarse k-mesh, since r²SCAN may not hold this insulator's state."]}}, {"method": "HSE06", "program": "dft", "structure_from": "HSE06", "calculation": "small strains in HSE06", "magnetic_order_of_its_ground_state": "antiferromagnetic", "notes": ["The DFT code strained the relaxed crystal in HSE06. Its stresses aren't corrected for its coarse k-mesh, since r²SCAN may not hold this insulator's state."], "values": {"bulk modulus": 76.9}, "minus_measured": {"bulk modulus": -0.1}, "vCPU_hours": 14, "longest_run": "HSE06 relaxation in a fixed cell for the elastic constants (8 atoms, 75 k-points, spin-polarised, 5 steps): 18 min on 16 vCPUs (Intel Xeon)"}, {"method": "HSE06+D3", "program": "dft", "structure_from": "HSE06+D3", "calculation": "small strains in HSE06", "magnetic_order_of_its_ground_state": "antiferromagnetic", "notes": ["The DFT code strained the relaxed crystal in HSE06+D3. Its stresses aren't corrected for its coarse k-mesh, since r²SCAN may not hold this insulator's state."], "caution": "Some of these results are doubtful; see the notes after them.", "values": {"bulk modulus": 86.5}, "minus_measured": {"bulk modulus": 9.5}, "vCPU_hours": 15, "longest_run": "HSE06+D3 relaxation in a fixed cell for the elastic constants (8 atoms, 75 k-points, spin-polarised, 7 steps): 17 min on 16 vCPUs (AMD EPYC)", "notes_on_the_results": {"notes": ["D3's coefficients change steeply with this crystal's size, which may have given it a false cell, energy, modulus or magnetic order."]}}, {"method": "HSEsol", "program": "dft", "structure_from": "HSEsol", "calculation": "small strains in a hybrid", "magnetic_order_of_its_ground_state": "antiferromagnetic", "caution": "Some of these results are doubtful; see the notes after them.", "values": {"bulk modulus": 85.8}, "minus_measured": {"bulk modulus": 8.8}, "vCPU_hours": 23, "longest_run": "HSEsol relaxation in a fixed cell for the elastic constants (8 atoms, 75 k-points, spin-polarised, 7 steps): 31 min on 16 vCPUs (Intel Xeon)", "notes_on_the_results": {"notes": ["The DFT code strained the relaxed crystal in HSEsol. Its stresses aren't corrected for its coarse k-mesh, since r²SCAN may not hold this insulator's state."]}}, {"method": "PBE0", "program": "dft", "structure_from": "PBE0", "calculation": "small strains in a hybrid", "magnetic_order_of_its_ground_state": "antiferromagnetic", "notes": ["The DFT code strained the relaxed crystal in PBE0. Its stresses aren't corrected for its coarse k-mesh, since r²SCAN may not hold this insulator's state."], "values": {"bulk modulus": 77.7}, "minus_measured": {"bulk modulus": 0.7}, "vCPU_hours": 15, "longest_run": "PBE0 relaxation in a fixed cell for the elastic constants (8 atoms, 75 k-points, spin-polarised, 5 steps): 20 min on 16 vCPUs (AMD EPYC)"}, {"method": "r²SCAN0", "program": "dft", "structure_from": "r²SCAN0", "calculation": "small strains in a hybrid", "magnetic_order_of_its_ground_state": "antiferromagnetic", "caution": "Some of these results are doubtful; see the notes after them.", "values": {"bulk modulus": 81.3}, "minus_measured": {"bulk modulus": 4.3}, "vCPU_hours": 31, "longest_run": "r²SCAN0 relaxation in a fixed cell for the elastic constants (8 atoms, 75 k-points, spin-polarised, 6 steps): 39 min on 16 vCPUs (AMD EPYC)", "notes_on_the_results": {"notes": ["The DFT code strained the relaxed crystal in r²SCAN0. Its stresses aren't corrected for its coarse k-mesh, since r²SCAN may not hold this insulator's state."]}}, {"method": "r²SCANh", "program": "dft", "structure_from": "r²SCANh", "calculation": "small strains in a hybrid", "magnetic_order_of_its_ground_state": "antiferromagnetic", "notes": ["The DFT code strained the relaxed crystal in r²SCANh. Its stresses aren't corrected for its coarse k-mesh, since r²SCAN may not hold this insulator's state."], "values": {"bulk modulus": 83.3}, "minus_measured": {"bulk modulus": 6.3}, "vCPU_hours": 21, "longest_run": "r²SCANh relaxation in a fixed cell for the elastic constants (8 atoms, 75 k-points, spin-polarised, 7 steps): 26 min on 16 vCPUs (Intel Xeon)"}]}}